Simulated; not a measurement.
{"formula": "KTaO3", "space_group": "Pm-3m", "property": "cell", "units": {"volume": "Å³ per atom", "a": "Å"}, "notes": ["The measured volume is a single paper's, mostly at room temperature, and other papers' can differ from it by 1 or 2%.", "A calculated cell leaves out zero-point and thermal expansion, unless its method names them.", "The starting structure is a measured one from the Crystallography Open Database, with 5 atoms in the primitive cell.", "A method without structure_from relaxed the crystal itself. Its time sums all of its runs on this crystal, with any search of magnetic orders. A method with structure_from starts from that ground state, whose runs its time leaves out, and so does one with relaxed_again_from, which then relaxes the crystal by its own method. Runs on elements and free atoms, which many crystals share, are mostly left out too. Machines differ, so like runs' times can differ severalfold. K-points are counted before symmetry."], "measured": [{"quantity": "volume", "value": 12.69, "conditions": "at 298 K", "source": "Zhurova et al., Acta Crystallographica B, 2000; COD 2102087"}, {"quantity": "a", "value": 3.988, "conditions": "at 298 K", "source": "Zhurova et al., Acta Crystallographica B, 2000; COD 2102087"}], "calculated": {"the local density approximation": [{"method": "LDA", "program": "our DFT code", "values": {"volume": 12.35, "a": 3.952}, "minus_measured": {"volume": -0.34, "a": -0.036}, "volume_above_measured_percent": -2.7, "vCPU_hours": 0.019, "longest_run": "Our DFT code, LDA single point (5 atoms, 128 k-points, spin-polarised): 4 s on 4 vCPUs (Intel Xeon)"}], "GGAs": [{"method": "AM05", "program": "VASP 6.6.1", "values": {"volume": 12.71, "a": 3.99}, "minus_measured": {"volume": 0.02, "a": 0.002}, "volume_above_measured_percent": 0.2}, {"method": "BLYP", "program": "our DFT code", "values": {"volume": 13.35, "a": 4.057}, "minus_measured": {"volume": 0.66, "a": 0.069}, "volume_above_measured_percent": 5.3, "vCPU_hours": 0.014, "longest_run": "Our DFT code, BLYP relaxation (5 atoms, 128 k-points, 5 steps): 5 s on 4 vCPUs (AMD EPYC)"}, {"method": "PBE", "program": "VASP 6.6.1", "values": {"volume": 13.04, "a": 4.025}, "minus_measured": {"volume": 0.35, "a": 0.037}, "volume_above_measured_percent": 2.8}, {"method": "PBE", "program": "our DFT code", "values": {"volume": 13.04, "a": 4.025}, "minus_measured": {"volume": 0.35, "a": 0.037}, "volume_above_measured_percent": 2.8, "vCPU_hours": 0.0089, "longest_run": "Our DFT code, PBE relaxation (5 atoms, 128 k-points, 5 steps): 3 s on 4 vCPUs (Intel Xeon)"}, {"method": "PBEsol", "program": "our DFT code", "values": {"volume": 12.66, "a": 3.985}, "minus_measured": {"volume": -0.03, "a": -0.003}, "volume_above_measured_percent": -0.2, "vCPU_hours": 0.023, "longest_run": "Our DFT code, PBEsol single point (5 atoms, 128 k-points, spin-polarised): 11 s on 4 vCPUs (Intel Xeon)"}, {"method": "PBEsol", "program": "VASP 6.6.1", "values": {"volume": 12.68, "a": 3.987}, "minus_measured": {"volume": -0.01, "a": -0.001}, "volume_above_measured_percent": -0.1}, {"method": "revPBE", "program": "our DFT code", "values": {"volume": 13.26, "a": 4.047}, "minus_measured": {"volume": 0.57, "a": 0.059}, "volume_above_measured_percent": 4.5, "vCPU_hours": 0.011, "longest_run": "Our DFT code, revPBE relaxation (5 atoms, 128 k-points, 5 steps): 4 s on 4 vCPUs (Intel Xeon)"}, {"method": "RPBE", "program": "our DFT code", "values": {"volume": 13.34, "a": 4.055}, "minus_measured": {"volume": 0.65, "a": 0.067}, "volume_above_measured_percent": 5.1, "vCPU_hours": 0.01, "longest_run": "Our DFT code, RPBE relaxation (5 atoms, 128 k-points, 5 steps): 5 s on 4 vCPUs (AMD EPYC)"}], "GGAs with dispersion forces": [{"method": "BEEF-vdW", "program": "VASP 6.6.1", "values": {"volume": 13.13, "a": 4.034}, "minus_measured": {"volume": 0.44, "a": 0.046}, "volume_above_measured_percent": 3.5}, {"method": "optB86b-vdW", "program": "VASP 6.6.1", "values": {"volume": 12.82, "a": 4.002}, "minus_measured": {"volume": 0.13, "a": 0.014}, "volume_above_measured_percent": 1.1}, {"method": "optB88-vdW", "program": "VASP 6.6.1", "values": {"volume": 12.91, "a": 4.012}, "minus_measured": {"volume": 0.22, "a": 0.024}, "volume_above_measured_percent": 1.8}, {"method": "PBE+D3", "program": "our DFT code", "values": {"volume": 12.84, "a": 4.004}, "minus_measured": {"volume": 0.15, "a": 0.016}, "volume_above_measured_percent": 1.2, "vCPU_hours": 0.026, "longest_run": "Our DFT code, PBE+D3 relaxation (5 atoms, 128 k-points, 4 steps): 8 s on 4 vCPUs (Intel Xeon)"}, {"method": "rev-vdW-DF2", "program": "VASP 6.6.1", "values": {"volume": 12.84, "a": 4.004}, "minus_measured": {"volume": 0.15, "a": 0.016}, "volume_above_measured_percent": 1.2}, {"method": "revPBE+D3", "program": "our DFT code", "values": {"volume": 12.87, "a": 4.007}, "minus_measured": {"volume": 0.18, "a": 0.019}, "volume_above_measured_percent": 1.5, "vCPU_hours": 0.016, "longest_run": "Our DFT code, revPBE+D3 relaxation (5 atoms, 128 k-points, 4 steps): 4 s on 4 vCPUs (AMD EPYC)"}, {"method": "rVV10", "program": "VASP 6.6.1", "values": {"volume": 13.15, "a": 4.036}, "minus_measured": {"volume": 0.46, "a": 0.048}, "volume_above_measured_percent": 3.7}, {"method": "vdW-DF-cx", "program": "VASP 6.6.1", "values": {"volume": 12.74, "a": 3.994}, "minus_measured": {"volume": 0.05, "a": 0.006}, "volume_above_measured_percent": 0.4}, {"method": "vdW-DF2", "program": "VASP 6.6.1", "values": {"volume": 13.53, "a": 4.074}, "minus_measured": {"volume": 0.84, "a": 0.086}, "volume_above_measured_percent": 6.6}, {"method": "vdW-DF3-opt2", "program": "VASP 6.6.1", "values": {"volume": 12.8, "a": 4}, "minus_measured": {"volume": 0.11, "a": 0.012}, "volume_above_measured_percent": 0.9}], "meta-GGAs": [{"method": "LAK", "program": "VASP 6.6.1", "values": {"volume": 12.86, "a": 4.006}, "minus_measured": {"volume": 0.17, "a": 0.018}, "volume_above_measured_percent": 1.4}, {"method": "MS2", "program": "VASP 6.6.1", "values": {"volume": 12.67, "a": 3.986}, "minus_measured": {"volume": -0.02, "a": -0.002}, "volume_above_measured_percent": -0.1}, {"method": "revTPSS", "program": "VASP 6.6.1", "values": {"volume": 12.83, "a": 4.003}, "minus_measured": {"volume": 0.14, "a": 0.015}, "volume_above_measured_percent": 1.2}, {"method": "r²SCAN", "program": "our DFT code", "values": {"volume": 12.71, "a": 3.99}, "minus_measured": {"volume": 0.02, "a": 0.002}, "volume_above_measured_percent": 0.2, "vCPU_hours": 0.014, "longest_run": "Our DFT code, r²SCAN single point (5 atoms, 128 k-points, spin-polarised): 3 s on 4 vCPUs (Intel Xeon)"}, {"method": "r²SCAN", "program": "VASP 6.6.1", "values": {"volume": 12.71, "a": 3.99}, "minus_measured": {"volume": 0.02, "a": 0.002}, "volume_above_measured_percent": 0.2}, {"method": "r²SCAN", "program": "ABINIT 10.8.3", "values": {"volume": 12.71, "a": 3.991}, "minus_measured": {"volume": 0.02, "a": 0.003}, "volume_above_measured_percent": 0.2}, {"method": "r²SCAN+D3", "program": "our DFT code", "values": {"volume": 12.62, "a": 3.981}, "minus_measured": {"volume": -0.07, "a": -0.007}, "volume_above_measured_percent": -0.5, "vCPU_hours": 0.019, "longest_run": "Our DFT code, r²SCAN+D3 single point with band energies (5 atoms, 128 k-points, bands at 44 k-points): 5 s on 4 vCPUs (Intel Xeon)"}, {"method": "r²SCAN+D4", "program": "our DFT code", "values": {"volume": 12.66, "a": 3.985}, "minus_measured": {"volume": -0.03, "a": -0.003}, "volume_above_measured_percent": -0.2, "vCPU_hours": 0.014, "longest_run": "Our DFT code, r²SCAN+D4 single point (5 atoms, 128 k-points, spin-polarised): 4 s on 4 vCPUs (AMD EPYC)"}, {"method": "r²SCAN+rVV10", "program": "our DFT code", "values": {"volume": 12.62, "a": 3.981}, "minus_measured": {"volume": -0.07, "a": -0.007}, "volume_above_measured_percent": -0.5, "vCPU_hours": 0.036, "longest_run": "Our DFT code, r²SCAN+rVV10 single point with band energies (5 atoms, 128 k-points, bands at 44 k-points): 8 s on 4 vCPUs (Intel Xeon)"}, {"method": "SCAN", "program": "VASP 6.6.1", "values": {"volume": 12.59, "a": 3.978}, "minus_measured": {"volume": -0.1, "a": -0.01}, "volume_above_measured_percent": -0.8}], "hybrid functionals": [{"method": "B3LYP", "program": "our DFT code", "values": {"volume": 12.96, "a": 4.017}, "minus_measured": {"volume": 0.27, "a": 0.029}, "volume_above_measured_percent": 2.2, "vCPU_hours": 0.37, "longest_run": "Our DFT code, B3LYP relaxation (5 atoms, 5×5×5 k-mesh, 4 steps): 76 s on 16 vCPUs (Intel Xeon)"}, {"method": "HSE06", "program": "our DFT code", "values": {"volume": 12.67, "a": 3.986}, "minus_measured": {"volume": -0.02, "a": -0.002}, "volume_above_measured_percent": -0.1, "vCPU_hours": 0.35, "longest_run": "Our DFT code, HSE06 relaxation (5 atoms, 5×5×5 k-mesh, 4 steps): 58 s on 16 vCPUs (Intel Xeon)"}, {"method": "HSE06", "program": "VASP 6.6.1", "values": {"volume": 12.63, "a": 3.982}, "minus_measured": {"volume": -0.06, "a": -0.006}, "volume_above_measured_percent": -0.4}, {"method": "HSE06+D3", "program": "our DFT code", "values": {"volume": 12.42, "a": 3.96}, "minus_measured": {"volume": -0.27, "a": -0.028}, "volume_above_measured_percent": -2.1, "vCPU_hours": 0.42, "longest_run": "Our DFT code, HSE06+D3 relaxation (5 atoms, 5×5×5 k-mesh, 4 steps): 75 s on 16 vCPUs (AMD EPYC)"}, {"method": "HSEsol", "program": "our DFT code", "values": {"volume": 12.43, "a": 3.961}, "minus_measured": {"volume": -0.26, "a": -0.027}, "volume_above_measured_percent": -2.0, "vCPU_hours": 0.17, "longest_run": "Our DFT code, HSEsol relaxation (5 atoms, 5×5×5 k-mesh, 4 steps): 29 s on 16 vCPUs (Intel Xeon)"}, {"method": "PBE0", "program": "our DFT code", "values": {"volume": 12.66, "a": 3.986}, "minus_measured": {"volume": -0.03, "a": -0.002}, "volume_above_measured_percent": -0.2, "vCPU_hours": 0.23, "longest_run": "Our DFT code, PBE0 relaxation (5 atoms, 5×5×5 k-mesh, 4 steps): 39 s on 16 vCPUs (Intel Xeon)"}, {"method": "r²SCAN0", "program": "our DFT code", "values": {"volume": 12.49, "a": 3.968}, "minus_measured": {"volume": -0.2, "a": -0.02}, "volume_above_measured_percent": -1.5, "vCPU_hours": 0.13, "longest_run": "Our DFT code, r²SCAN0 relaxation (5 atoms, 5×5×5 k-mesh, 4 steps): 13 s on 16 vCPUs (AMD EPYC)"}, {"method": "r²SCANh", "program": "our DFT code", "values": {"volume": 12.62, "a": 3.981}, "minus_measured": {"volume": -0.07, "a": -0.007}, "volume_above_measured_percent": -0.5, "vCPU_hours": 0.09, "longest_run": "Our DFT code, r²SCANh relaxation (5 atoms, 5×5×5 k-mesh, 4 steps): 11 s on 16 vCPUs (AMD EPYC)"}]}, "without_a_value": [{"methods": ["r²SCAN-L in VASP"], "why": "Our set-up doesn't run it."}, {"methods": ["OFR2 in VASP"], "why": "Our set-up doesn't run it."}]}